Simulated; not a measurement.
{"formula": "NiSO4", "space_group": "Cmcm", "property": "magnetic order and moments", "units": {}, "notes": ["A real order can be non-collinear, or repeat over a longer distance than any of the few arrangements that are calculated.", "A calculated order is given here only by its sort, so an antiferromagnetic one may have another pattern than the measured one.", "The measured volume is a single paper's, mostly at room temperature, and other papers' can differ from it by 1 or 2%.", "The starting structure is a measured one from the Crystallography Open Database, with 12 atoms in the primitive cell.", "The ground states with a U are in r²SCAN+U (U = 2.4 eV on Ni) and PBE+U (U = 6.2 eV on Ni).", "Each ground state has the lowest of a few collinear magnetic orders, which needn't be the real crystal's.", "A method without structure_from relaxed the crystal itself. Its time sums all of its runs on this crystal, with any search of magnetic orders. A method with structure_from starts from that ground state, whose runs its time leaves out, and so does one with relaxed_again_from, which then relaxes the crystal by its own method. Runs on elements and free atoms, which many crystals share, are mostly left out too. Machines differ, so like runs' times can differ severalfold. K-points are counted before symmetry."], "measured": [{"quantity": "magnetic order", "value": "antiferromagnetic", "source": "Frazer and Brown, Physical Review, 1962"}], "calculated": {"the local density approximation": [{"method": "LDA, among collinear orders", "program": "our DFT code", "values": {"magnetic order": "antiferromagnetic"}, "volume_above_measured_percent": -6.4, "vCPU_hours": 0.61, "longest_run": "Our DFT code, LDA single point with band energies (24 atoms, 160 k-points, bands at 116 k-points, spin-polarised): 41 s on 16 vCPUs (AMD EPYC)"}], "GGAs": [{"method": "AM05, among collinear orders", "program": "VASP 6.6.1", "values": {"magnetic order": "antiferromagnetic"}, "volume_above_measured_percent": -0.3}, {"method": "BLYP, among collinear orders", "program": "our DFT code", "values": {"magnetic order": "antiferromagnetic"}, "volume_above_measured_percent": 8.3, "vCPU_hours": 0.48, "longest_run": "Our DFT code, BLYP single point (24 atoms, 54 k-points, spin-polarised, light settings): 22 s on 4 vCPUs (Intel Xeon)"}, {"method": "PBE, among collinear orders", "program": "VASP 6.6.1", "caution": "Some of these results are doubtful; see the notes after them.", "values": {"magnetic order": "antiferromagnetic"}, "volume_above_measured_percent": 4.1, "notes_on_the_results": {"notes": ["The order that is lowest in the list has no final run to set against this one, so the pattern of the opposed spins is in doubt."]}}, {"method": "PBE, among collinear orders", "program": "our DFT code", "values": {"magnetic order": "antiferromagnetic"}, "volume_above_measured_percent": 4.2, "vCPU_hours": 0.5, "longest_run": "Our DFT code, PBE single point (24 atoms, 54 k-points, spin-polarised, light settings): 24 s on 4 vCPUs (Intel Xeon)"}, {"method": "PBEsol, among collinear orders", "program": "our DFT code", "values": {"magnetic order": "antiferromagnetic"}, "volume_above_measured_percent": -1.7, "vCPU_hours": 0.6, "longest_run": "Our DFT code, PBEsol single point with band energies (24 atoms, 144 k-points, bands at 116 k-points, spin-polarised): 24 s on 16 vCPUs (Intel Xeon)"}, {"method": "PBEsol, among collinear orders", "program": "VASP 6.6.1", "values": {"magnetic order": "antiferromagnetic"}, "volume_above_measured_percent": -1.6}, {"method": "revPBE, among collinear orders", "program": "our DFT code", "values": {"magnetic order": "antiferromagnetic"}, "volume_above_measured_percent": 8.3, "vCPU_hours": 0.47, "longest_run": "Our DFT code, revPBE single point with band energies (12 atoms, 320 k-points, bands at 113 k-points, spin-polarised): 22 s on 16 vCPUs (Intel Xeon)"}, {"method": "RPBE, among collinear orders", "program": "our DFT code", "values": {"magnetic order": "antiferromagnetic"}, "volume_above_measured_percent": 9.7, "vCPU_hours": 0.48, "longest_run": "Our DFT code, RPBE single point (24 atoms, 42 k-points, spin-polarised, light settings): 22 s on 4 vCPUs (Intel Xeon)"}], "GGAs with dispersion forces": [{"method": "BEEF-vdW, among collinear orders", "program": "VASP 6.6.1", "caution": "Some of these results are doubtful; see the notes after them.", "values": {"magnetic order": "antiferromagnetic"}, "volume_above_measured_percent": 5.6, "notes_on_the_results": {"notes": ["The order that is lowest in the list has no final run to set against this one, so the pattern of the opposed spins is in doubt."]}}, {"method": "optB86b-vdW, among collinear orders", "program": "VASP 6.6.1", "values": {"magnetic order": "antiferromagnetic"}, "volume_above_measured_percent": -0.7}, {"method": "optB88-vdW, among collinear orders", "program": "VASP 6.6.1", "values": {"magnetic order": "antiferromagnetic"}, "volume_above_measured_percent": 0.5}, {"method": "PBE+D3, among collinear orders", "program": "our DFT code", "caution": "Some of these results are doubtful; see the notes after them.", "values": {"magnetic order": "antiferromagnetic"}, "volume_above_measured_percent": 0.9, "vCPU_hours": 0.53, "longest_run": "Our DFT code, PBE+D3 single point (24 atoms, 54 k-points, spin-polarised, light settings): 21 s on 4 vCPUs (Intel Xeon)", "notes_on_the_results": {"notes": ["D3's coefficients change steeply with this crystal's size, which may have given it a false cell, energy, modulus or magnetic order."]}}, {"method": "rev-vdW-DF2, among collinear orders", "program": "VASP 6.6.1", "values": {"magnetic order": "antiferromagnetic"}, "volume_above_measured_percent": -0.2}, {"method": "revPBE+D3, among collinear orders", "program": "our DFT code", "caution": "Some of these results are doubtful; see the notes after them.", "values": {"magnetic order": "antiferromagnetic"}, "volume_above_measured_percent": 1.0, "vCPU_hours": 0.38, "longest_run": "Our DFT code, revPBE+D3 single point (12 atoms, 320 k-points, spin-polarised): 17 s on 4 vCPUs (Intel Xeon)", "notes_on_the_results": {"notes": ["D3's coefficients change steeply with this crystal's size, which may have given it a false cell, energy, modulus or magnetic order."]}}, {"method": "rVV10, among collinear orders", "program": "VASP 6.6.1", "caution": "Some of these results are doubtful; see the notes after them.", "values": {"magnetic order": "antiferromagnetic"}, "volume_above_measured_percent": 2.4, "notes_on_the_results": {"notes": ["The order that is lowest in the list has no final run to set against this one, so the pattern of the opposed spins is in doubt."]}}, {"method": "vdW-DF-cx, among collinear orders", "program": "VASP 6.6.1", "values": {"magnetic order": "antiferromagnetic"}, "volume_above_measured_percent": -1.6}, {"method": "vdW-DF2, among collinear orders", "program": "VASP 6.6.1", "values": {"magnetic order": "antiferromagnetic"}, "volume_above_measured_percent": 7.9}, {"method": "vdW-DF3-opt2, among collinear orders", "program": "VASP 6.6.1", "values": {"magnetic order": "antiferromagnetic"}, "volume_above_measured_percent": -0.9}], "meta-GGAs": [{"method": "LAK, among collinear orders", "program": "VASP 6.6.1", "values": {"magnetic order": "antiferromagnetic"}, "volume_above_measured_percent": 2.0}, {"method": "MS2, among collinear orders", "program": "VASP 6.6.1", "values": {"magnetic order": "antiferromagnetic"}, "volume_above_measured_percent": -0.2}, {"method": "revTPSS, among collinear orders", "program": "VASP 6.6.1", "values": {"magnetic order": "antiferromagnetic"}, "volume_above_measured_percent": 0.8}, {"method": "r²SCAN+D3, among collinear orders", "program": "our DFT code", "values": {"magnetic order": "antiferromagnetic"}, "volume_above_measured_percent": -1.8, "vCPU_hours": 0.44, "longest_run": "Our DFT code, r²SCAN+D3 single point with band energies (24 atoms, 144 k-points, bands at 28 k-points, spin-polarised): 24 s on 16 vCPUs (AMD EPYC)"}, {"method": "r²SCAN+D4, among collinear orders", "program": "our DFT code", "values": {"magnetic order": "antiferromagnetic"}, "volume_above_measured_percent": -1.7, "vCPU_hours": 0.53, "longest_run": "Our DFT code, r²SCAN+D4 single point with band energies (24 atoms, 144 k-points, bands at 28 k-points, spin-polarised): 39 s on 16 vCPUs (Intel Xeon)"}, {"method": "r²SCAN+rVV10, among collinear orders", "program": "our DFT code", "values": {"magnetic order": "antiferromagnetic"}, "volume_above_measured_percent": -2.2, "vCPU_hours": 0.6, "longest_run": "Our DFT code, r²SCAN+rVV10 single point (24 atoms, 144 k-points, spin-polarised): 25 s on 16 vCPUs (Intel Xeon)"}, {"method": "r²SCAN, among collinear orders", "program": "our DFT code", "values": {"magnetic order": "antiferromagnetic"}, "volume_above_measured_percent": -0.4, "vCPU_hours": 0.44, "longest_run": "Our DFT code, r²SCAN single point (24 atoms, 144 k-points, spin-polarised): 65 s on 4 vCPUs (Intel Xeon Platinum 8375C)"}, {"method": "r²SCAN, among collinear orders", "program": "VASP 6.6.1", "values": {"magnetic order": "antiferromagnetic"}, "volume_above_measured_percent": -0.6}, {"method": "r²SCAN, among collinear orders", "program": "ABINIT 10.8.3", "values": {"magnetic order": "antiferromagnetic"}, "volume_above_measured_percent": -0.5}], "functionals with a Hubbard U": [{"method": "PBE+U, among collinear orders", "program": "our DFT code", "values": {"magnetic order": "antiferromagnetic"}, "volume_above_measured_percent": 6.4, "vCPU_hours": 0.39, "longest_run": "Our DFT code, PBE+U single point (12 atoms, 288 k-points, spin-polarised): 19 s on 4 vCPUs (Intel Xeon)"}, {"method": "r²SCAN+U, among collinear orders", "program": "our DFT code", "values": {"magnetic order": "antiferromagnetic"}, "volume_above_measured_percent": 0.3, "vCPU_hours": 0.44, "longest_run": "Our DFT code, r²SCAN+U single point with band energies (24 atoms, 144 k-points, bands at 73 k-points, spin-polarised): 1.9 min on 4 vCPUs (Intel Xeon Platinum 8375C)"}], "hybrid functionals": [{"method": "B3LYP, among a few collinear orders from r²SCAN's search", "program": "our DFT code", "values": {"magnetic order": "antiferromagnetic"}, "volume_above_measured_percent": 4.5, "vCPU_hours": 2.7, "longest_run": "Our DFT code, B3LYP single point (24 atoms, 24 k-points, spin-polarised): 1.8 min on 16 vCPUs (AMD EPYC)"}, {"method": "HSE06+D3, among a few collinear orders from r²SCAN's search", "program": "our DFT code", "caution": "Some of these results are doubtful; see the notes after them.", "values": {"magnetic order": "antiferromagnetic"}, "volume_above_measured_percent": -1.5, "vCPU_hours": 3.1, "longest_run": "Our DFT code, HSE06+D3 relaxation (12 atoms, 48 k-points, spin-polarised, 6 steps): 2.1 min on 16 vCPUs (Intel Xeon)", "notes_on_the_results": {"notes": ["D3's coefficients change steeply with this crystal's size, which may have given it a false cell, energy, modulus or magnetic order."]}}, {"method": "HSE06, among a few collinear orders from r²SCAN's search", "program": "our DFT code", "values": {"magnetic order": "antiferromagnetic"}, "volume_above_measured_percent": 1.6, "vCPU_hours": 3.4, "longest_run": "Our DFT code, HSE06 single point (24 atoms, 24 k-points, spin-polarised): 3.2 min on 16 vCPUs (Intel Xeon)"}, {"method": "HSEsol, among a few collinear orders from r²SCAN's search", "program": "our DFT code", "values": {"magnetic order": "antiferromagnetic"}, "volume_above_measured_percent": -2.4, "vCPU_hours": 8.7, "longest_run": "Our DFT code, HSEsol single point with band energies (24 atoms, 36 k-points, bands at 4 k-points, spin-polarised): 8.4 min on 16 vCPUs (Intel Xeon)"}, {"method": "PBE0, among a few collinear orders from r²SCAN's search", "program": "our DFT code", "values": {"magnetic order": "antiferromagnetic"}, "volume_above_measured_percent": 1.4, "vCPU_hours": 2.5, "longest_run": "Our DFT code, PBE0 relaxation (24 atoms, 24 k-points, spin-polarised, 7 steps): 2.1 min on 16 vCPUs (Intel Xeon)"}, {"method": "r²SCAN0, among a few collinear orders from r²SCAN's search", "program": "our DFT code", "values": {"magnetic order": "antiferromagnetic"}, "volume_above_measured_percent": -1.2, "vCPU_hours": 4.3, "longest_run": "Our DFT code, r²SCAN0 single point (24 atoms, 24 k-points, spin-polarised): 5.8 min on 16 vCPUs (AMD EPYC)"}, {"method": "r²SCANh, among a few collinear orders from r²SCAN's search", "program": "our DFT code", "values": {"magnetic order": "antiferromagnetic"}, "volume_above_measured_percent": -0.8, "vCPU_hours": 2.2, "longest_run": "Our DFT code, r²SCANh single point (24 atoms, 24 k-points, spin-polarised): 93 s on 16 vCPUs (AMD EPYC)"}]}, "without_a_value": [{"methods": ["SCAN in VASP"], "why": "Our set-up doesn't run it."}, {"methods": ["r²SCAN-L in VASP"], "why": "Our set-up doesn't run it."}, {"methods": ["OFR2 in VASP"], "why": "Our set-up doesn't run it."}]}